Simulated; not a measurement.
{"formula": "Mg2Sn", "space_group": "Fm-3m", "property": "permittivity and refractive index", "units": {}, "notes": ["The starting structure is a measured one from the Crystallography Open Database, with 3 atoms in the primitive cell.", "A method without structure_from relaxed the crystal itself. Its time sums all of its runs on this crystal, with any search of magnetic orders. A method with structure_from starts from that ground state, whose runs its time leaves out, and so does one with relaxed_again_from, which then relaxes the crystal by its own method. Runs on elements and free atoms, which many crystals share, are mostly left out too. Machines differ, so like runs' times can differ severalfold. K-points are counted before symmetry."], "measured": [{"quantity": "electronic permittivity", "value": 16.4, "conditions": "from the near-infrared refractive index", "source": "quoted by Geick, MIT Research Laboratory of Electronics Quarterly Progress Report No. 79, 1965"}], "calculated": {"meta-GGAs": [{"method": "r²SCAN", "program": "our DFT code", "structure_from": "r²SCAN", "calculation": "the dielectric response", "caution": "Some of these results are doubtful; see the notes after them.", "values": {"electronic permittivity": 15.2}, "minus_measured": {"electronic permittivity": -1.2}, "vCPU_hours": 0.067, "longest_run": "Our DFT code, r²SCAN DFPT Γ-point phonons, permittivity and Born charges with their ground state (3 atoms, 6×6×6 k-mesh, 10×10×10 non-uniform k-mesh for the field's response in a reduced basis): 60 s on 4 vCPUs (AMD EPYC)", "notes_on_the_results": {"notes": ["The k-mesh may be coarse for the vibrations. It wasn't refined further, since a small error in their forces would change the static permittivity by under 4%."]}}, {"method": "r²SCAN", "program": "VASP 6.6.1", "structure_from": "r²SCAN", "calculation": "the dielectric response", "notes": ["VASP calculated the response to a field from finite fields, and the vibrations at Γ from displacements in r²SCAN, for the crystal as our DFT code relaxed it."], "values": {"electronic permittivity": 14.7}, "minus_measured": {"electronic permittivity": -1.7}}, {"method": "r²SCAN", "program": "our DFT code", "structure_from": "r²SCAN+rVV10", "calculation": "the dielectric response", "values": {"electronic permittivity": 15.0}, "minus_measured": {"electronic permittivity": -1.4}, "vCPU_hours": 0.052, "longest_run": "Our DFT code, r²SCAN DFPT permittivity and Born charges with their ground state (3 atoms, 6×6×6 k-mesh, 10×10×10 non-uniform k-mesh for the field's response in a reduced basis): 33 s on 4 vCPUs (AMD EPYC)"}, {"method": "r²SCAN", "program": "our DFT code", "structure_from": "r²SCAN+D4", "calculation": "the dielectric response", "values": {"electronic permittivity": 15.0}, "minus_measured": {"electronic permittivity": -1.4}, "vCPU_hours": 0.058, "longest_run": "Our DFT code, r²SCAN DFPT permittivity and Born charges with their ground state (3 atoms, 6×6×6 k-mesh, 10×10×10 non-uniform k-mesh for the field's response in a reduced basis): 45 s on 4 vCPUs (AMD EPYC)"}, {"method": "r²SCAN with independent particles and r²SCAN's gap", "program": "our DFT code", "structure_from": "r²SCAN", "calculation": "an absorption spectrum", "values": {"electronic permittivity": 15.6}, "minus_measured": {"electronic permittivity": -0.8}, "vCPU_hours": 0.012, "longest_run": "Our DFT code, r²SCAN single point with independent-particle optics (3 atoms, 432 k-points, 15 empty bands): 9 s on 4 vCPUs (AMD EPYC)"}, {"method": "r²SCAN with spin–orbit coupling, by independent particles and with the shift to HSE06's gap", "program": "our DFT code", "structure_from": "r²SCAN", "calculation": "an absorption spectrum with spin–orbit coupling", "values": {"electronic permittivity": 15.5}, "minus_measured": {"electronic permittivity": -0.9}, "vCPU_hours": 1.1, "longest_run": "Our DFT code, r²SCAN+SOC single point with independent-particle optics (3 atoms, 7×7×7 k-mesh, 35×35×35 k-mesh for the optics, 30 empty bands): 3.6 min on 16 vCPUs (Intel Xeon)"}, {"method": "r²SCAN+D3", "program": "our DFT code", "structure_from": "r²SCAN+D3", "calculation": "the dielectric response", "caution": "Some of these results are doubtful; see the notes after them.", "values": {"electronic permittivity": 14.9}, "minus_measured": {"electronic permittivity": -1.5}, "vCPU_hours": 0.039, "longest_run": "Our DFT code, r²SCAN+D3 DFPT Γ-point phonons, permittivity and Born charges with their ground state (3 atoms, 6×6×6 k-mesh, 8×8×8 non-uniform k-mesh for the field's response in a reduced basis): 35 s on 4 vCPUs (AMD EPYC)", "notes_on_the_results": {"notes": ["The k-mesh may be coarse for the vibrations. It wasn't refined further, since a small error in their forces would change the static permittivity by under 4%."]}}, {"method": "r²SCAN, on the structure from r²SCAN", "program": "our DFT code", "structure_from": "r²SCAN", "calculation": "the electrons' response", "values": {"electronic permittivity": 15.2}, "minus_measured": {"electronic permittivity": -1.2}, "vCPU_hours": 0.047, "longest_run": "Our DFT code, r²SCAN DFPT permittivity and Born charges with their ground state (3 atoms, 6×6×6 k-mesh, 10×10×10 non-uniform k-mesh for the field's response in a reduced basis): 41 s on 4 vCPUs (Intel Xeon)"}], "hybrid functionals": [{"method": "HSE06", "program": "our DFT code", "structure_from": "HSE06", "calculation": "the dielectric response", "values": {"electronic permittivity": 15.7}, "minus_measured": {"electronic permittivity": -0.7}, "vCPU_hours": 0.34, "longest_run": "Our DFT code, HSE06 DFPT Γ-point phonons with their ground state (3 atoms, 6×6×6 k-mesh): 39 s on 16 vCPUs (AMD EPYC)"}, {"method": "HSE06+D3", "program": "our DFT code", "structure_from": "HSE06+D3", "calculation": "the dielectric response", "values": {"electronic permittivity": 14.8}, "minus_measured": {"electronic permittivity": -1.6}, "vCPU_hours": 0.43, "longest_run": "Our DFT code, HSE06 DFPT permittivity and Born charges with their ground state (3 atoms, 4×4×4 k-mesh, 8×8×8 non-uniform k-mesh for the field's response in a reduced basis, 3×3×3 k-mesh for the exact exchange in that response): 61 s on 16 vCPUs (AMD EPYC)"}, {"method": "HSE06, on the structure from r²SCAN", "program": "our DFT code", "structure_from": "r²SCAN", "calculation": "the electrons' response", "values": {"electronic permittivity": 15.7}, "minus_measured": {"electronic permittivity": -0.7}, "vCPU_hours": 0.17, "longest_run": "Our DFT code, HSE06 DFPT permittivity and Born charges with their ground state (3 atoms, 4×4×4 k-mesh, 8×8×8 non-uniform k-mesh for the field's response in a reduced basis, 3×3×3 k-mesh for the exact exchange in that response): 35 s on 16 vCPUs (AMD EPYC)"}, {"method": "HSEsol", "program": "our DFT code", "structure_from": "HSEsol", "calculation": "the dielectric response", "values": {"electronic permittivity": 15.4}, "minus_measured": {"electronic permittivity": -1.0}, "vCPU_hours": 0.35, "longest_run": "Our DFT code, HSEsol DFPT Γ-point phonons with their ground state (3 atoms, 6×6×6 k-mesh): 36 s on 16 vCPUs (AMD EPYC)"}, {"method": "r²SCAN with independent particles and HSE06's gap", "program": "our DFT code", "structure_from": "r²SCAN", "calculation": "an absorption spectrum", "values": {"electronic permittivity": 15.4}, "minus_measured": {"electronic permittivity": -1.0}, "vCPU_hours": 0.049, "longest_run": "Our DFT code, r²SCAN single point with independent-particle optics (3 atoms, 432 k-points, 15 empty bands): 10 s on 4 vCPUs (Intel Xeon)"}], "GW and the Bethe–Salpeter equation": [{"method": "r²SCAN with independent particles and G₀W₀'s gap", "program": "our DFT code", "structure_from": "r²SCAN", "calculation": "an absorption spectrum", "values": {"electronic permittivity": 15.1}, "minus_measured": {"electronic permittivity": -1.3}, "vCPU_hours": 0.7, "longest_run": "Our DFT code, G₀W₀@r²SCAN quasiparticle energies with their ground state (3 atoms, 3×3×3 k-mesh, 1,424 bands, 400 eV screening cutoff): 2.0 min on 16 vCPUs (AMD EPYC)"}]}, "without_a_value": [{"methods": ["the dielectric response, on PBE0 in our DFT code", "the dielectric response, on r²SCANh in our DFT code", "the dielectric response, on r²SCAN0 in our DFT code"], "why": "It ran, and gave no value of this that we count. Its report says: This tool's values are printed only as calculated, and are too unsure to count as results. The response to a field didn't converge with the k-points of our usual mesh, nor with those of a finer one."}, {"methods": ["the dielectric response, on B3LYP in our DFT code"], "why": "It ran, and gave no value of this that we count. Its report says: Permittivity: no result. This run in B3LYP, on its own k-mesh, didn't regain the gap that the ground state's run has."}, {"methods": ["the dielectric response, on LDA in our DFT code"], "why": "Our set-up doesn't run it: A permittivity needs an insulator, and this crystal has no gap, or almost none. That goes by its ground state in LDA, and not by the real crystal."}, {"methods": ["the dielectric response, on PBEsol in our DFT code"], "why": "Our set-up doesn't run it: A permittivity needs an insulator, and this crystal has no gap, or almost none. That goes by its ground state in PBEsol, and not by the real crystal."}, {"methods": ["the dielectric response, on RPBE in our DFT code"], "why": "Our set-up doesn't run it: A permittivity needs an insulator, and this crystal has no gap, or almost none. That goes by its ground state in RPBE, and not by the real crystal."}, {"methods": ["the dielectric response, on revPBE in our DFT code"], "why": "Our set-up doesn't run it: A permittivity needs an insulator, and this crystal has no gap, or almost none. That goes by its ground state in revPBE, and not by the real crystal."}, {"methods": ["the dielectric response, on BLYP in our DFT code"], "why": "Our set-up doesn't run it: A permittivity needs an insulator, and this crystal has no gap, or almost none. That goes by its ground state in BLYP, and not by the real crystal."}, {"methods": ["the dielectric response, on revPBE+D3 in our DFT code"], "why": "Our set-up doesn't run it: A permittivity needs an insulator, and this crystal has no gap, or almost none. That goes by its ground state in revPBE+D3, and not by the real crystal."}, {"methods": ["the electrons' response (functional: pbesol), on r²SCAN in our DFT code"], "why": "It ran, and gave no value of this that we count. Its report says: Electronic permittivity: no result. In PBEsol the crystal has no gap, or almost none, and so no permittivity."}, {"methods": ["the dielectric response, on PBE in our DFT code"], "why": "Our set-up doesn't run it: A permittivity needs an insulator, and this crystal has no gap, or almost none. That goes by its ground state in PBE, and not by the real crystal."}, {"methods": ["the dielectric response, on PBE+D3 in our DFT code"], "why": "Our set-up doesn't run it: A permittivity needs an insulator, and this crystal has no gap, or almost none. That goes by its ground state in PBE+D3, and not by the real crystal."}]}